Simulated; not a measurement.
{"formula": "Ti5Si3", "space_group": "P6_3/mcm", "property": "cell", "units": {"volume": "Å³ per atom", "a": "Å", "c": "Å"}, "notes": ["The measured volume is a single paper's, mostly at room temperature, and other papers' can differ from it by 1 or 2%.", "A calculated cell leaves out zero-point and thermal expansion, unless its method names them.", "The starting structure is a measured one from the Crystallography Open Database, with 16 atoms in the primitive cell.", "Each ground state has the lowest of a few collinear magnetic orders, which needn't be the real crystal's.", "A method without structure_from relaxed the crystal itself. Its time sums all of its runs on this crystal, with any search of magnetic orders. A method with structure_from starts from that ground state, whose runs its time leaves out, and so does one with relaxed_again_from, which then relaxes the crystal by its own method. Runs on elements and free atoms, which many crystals share, are mostly left out too. Machines differ, so like runs' times can differ severalfold. K-points are counted before symmetry."], "measured": [{"quantity": "volume", "value": 15.57, "conditions": "at an unlisted temperature", "source": "Journal of Metals 3, 772, 1951; COD 1541130"}, {"quantity": "a", "value": 7.465, "conditions": "at an unlisted temperature", "source": "Journal of Metals 3, 772, 1951; COD 1541130"}, {"quantity": "c", "value": 5.162, "conditions": "at an unlisted temperature", "source": "Journal of Metals 3, 772, 1951; COD 1541130"}], "calculated": {"learned potentials": [{"method": "MACE-MPA-0 (a learned potential that was trained on PBE), at its own relaxed structure and not DFT's", "program": "UPET 0.3.1; MACE 0.3.16; ASE 3.30", "calculation": "a look by learned potentials", "values": {"volume": 15.49}, "minus_measured": {"volume": -0.08}, "vCPU_hours": 0.27, "longest_run": "The learned potentials MACE-MPA-0, PET-MAD, PET-OMat and PET-OMATPES, relaxation in each (36 atoms): 43 s on 4 vCPUs (AMD EPYC)", "time_is_shared_with": ["PET-MAD", "PET-OMATPES", "PET-OMat"]}, {"method": "PET-MAD (a learned potential that was trained on r²SCAN), at its own relaxed structure and not DFT's", "program": "UPET 0.3.1; MACE 0.3.16; ASE 3.30", "calculation": "a look by learned potentials", "values": {"volume": 15.39}, "minus_measured": {"volume": -0.18}, "vCPU_hours": 0.27, "longest_run": "The learned potentials MACE-MPA-0, PET-MAD, PET-OMat and PET-OMATPES, relaxation in each (36 atoms): 43 s on 4 vCPUs (AMD EPYC)", "time_is_shared_with": ["PET-OMATPES", "PET-OMat", "MACE-MPA-0"]}, {"method": "PET-OMat (a learned potential that was trained on PBE), at its own relaxed structure and not DFT's", "program": "UPET 0.3.1; MACE 0.3.16; ASE 3.30", "calculation": "a look by learned potentials", "values": {"volume": 15.48}, "minus_measured": {"volume": -0.09}, "vCPU_hours": 0.27, "longest_run": "The learned potentials MACE-MPA-0, PET-MAD, PET-OMat and PET-OMATPES, relaxation in each (36 atoms): 43 s on 4 vCPUs (AMD EPYC)", "time_is_shared_with": ["PET-MAD", "PET-OMATPES", "MACE-MPA-0"]}, {"method": "PET-OMATPES (a learned potential that was trained on r²SCAN), at its own relaxed structure and not DFT's", "program": "UPET 0.3.1; MACE 0.3.16; ASE 3.30", "calculation": "a look by learned potentials", "values": {"volume": 15.33}, "minus_measured": {"volume": -0.24}, "vCPU_hours": 0.27, "longest_run": "The learned potentials MACE-MPA-0, PET-MAD, PET-OMat and PET-OMATPES, relaxation in each (36 atoms): 43 s on 4 vCPUs (AMD EPYC)", "time_is_shared_with": ["PET-MAD", "PET-OMat", "MACE-MPA-0"]}], "the local density approximation": [{"method": "LDA", "program": "our DFT code", "values": {"volume": 14.65, "a": 7.346, "c": 5.017}, "minus_measured": {"volume": -0.92, "a": -0.119, "c": -0.145}, "volume_above_measured_percent": -5.9, "magnetic_order": "none", "vCPU_hours": 0.11, "longest_run": "Our DFT code, LDA single point (16 atoms, 490 k-points): 18 s on 4 vCPUs (Intel Xeon)"}], "GGAs": [{"method": "AM05", "program": "VASP 6.6.1", "values": {"volume": 14.99, "a": 7.4, "c": 5.059}, "minus_measured": {"volume": -0.58, "a": -0.065, "c": -0.103}, "volume_above_measured_percent": -3.7, "magnetic_order": "none"}, {"method": "BLYP", "program": "our DFT code", "values": {"volume": 16.07, "a": 7.55, "c": 5.21}, "minus_measured": {"volume": 0.5, "a": 0.085, "c": 0.048}, "volume_above_measured_percent": 3.2, "magnetic_order": "none", "vCPU_hours": 0.53, "longest_run": "Our DFT code, BLYP single point (32 atoms, 126 k-points, spin-polarised, light settings): 34 s on 16 vCPUs (AMD EPYC)"}, {"method": "PBE", "program": "VASP 6.6.1", "values": {"volume": 15.49, "a": 7.47, "c": 5.128}, "minus_measured": {"volume": -0.08, "a": 0.005, "c": -0.034}, "volume_above_measured_percent": -0.5, "magnetic_order": "none"}, {"method": "PBE", "program": "our DFT code", "values": {"volume": 15.49, "a": 7.47, "c": 5.13}, "minus_measured": {"volume": -0.08, "a": 0.005, "c": -0.032}, "volume_above_measured_percent": -0.5, "magnetic_order": "none", "vCPU_hours": 0.49, "longest_run": "Our DFT code, PBE single point with band energies (16 atoms, 216 k-points, bands at 104 k-points): 29 s on 16 vCPUs (Intel Xeon)"}, {"method": "PBEsol", "program": "our DFT code", "values": {"volume": 15.04, "a": 7.404, "c": 5.068}, "minus_measured": {"volume": -0.53, "a": -0.061, "c": -0.094}, "volume_above_measured_percent": -3.4, "magnetic_order": "none", "vCPU_hours": 0.19, "longest_run": "Our DFT code, PBEsol relaxation (16 atoms, 200 k-points, 7 steps): 24 s on 4 vCPUs (Intel Xeon)"}, {"method": "PBEsol", "program": "VASP 6.6.1", "values": {"volume": 15.04, "a": 7.406, "c": 5.067}, "minus_measured": {"volume": -0.53, "a": -0.059, "c": -0.095}, "volume_above_measured_percent": -3.4, "magnetic_order": "none"}, {"method": "revPBE", "program": "our DFT code", "values": {"volume": 15.74, "a": 7.506, "c": 5.16}, "minus_measured": {"volume": 0.17, "a": 0.041, "c": -0.002}, "volume_above_measured_percent": 1.1, "magnetic_order": "none", "vCPU_hours": 0.42, "longest_run": "Our DFT code, revPBE relaxation (16 atoms, 200 k-points, 7 steps): 26 s on 4 vCPUs (Intel Xeon)"}, {"method": "RPBE", "program": "our DFT code", "values": {"volume": 15.83, "a": 7.519, "c": 5.172}, "minus_measured": {"volume": 0.26, "a": 0.054, "c": 0.01}, "volume_above_measured_percent": 1.6, "magnetic_order": "none", "vCPU_hours": 0.43, "longest_run": "Our DFT code, RPBE single point (16 atoms, 175 k-points, spin-polarised, light settings): 24 s on 4 vCPUs (Intel Xeon)"}], "GGAs with dispersion forces": [{"method": "BEEF-vdW", "program": "VASP 6.6.1", "values": {"volume": 15.41, "a": 7.459, "c": 5.115}, "minus_measured": {"volume": -0.16, "a": -0.006, "c": -0.047}, "volume_above_measured_percent": -1.1, "magnetic_order": "none"}, {"method": "optB86b-vdW", "program": "VASP 6.6.1", "values": {"volume": 15.27, "a": 7.441, "c": 5.097}, "minus_measured": {"volume": -0.3, "a": -0.024, "c": -0.065}, "volume_above_measured_percent": -1.9, "magnetic_order": "none"}, {"method": "optB88-vdW", "program": "VASP 6.6.1", "values": {"volume": 15.47, "a": 7.467, "c": 5.125}, "minus_measured": {"volume": -0.1, "a": 0.002, "c": -0.037}, "volume_above_measured_percent": -0.7, "magnetic_order": "none"}, {"method": "PBE+D3", "program": "our DFT code", "values": {"volume": 14.83, "a": 7.373, "c": 5.041}, "minus_measured": {"volume": -0.74, "a": -0.092, "c": -0.121}, "volume_above_measured_percent": -4.8, "magnetic_order": "none", "vCPU_hours": 0.43, "longest_run": "Our DFT code, PBE+D3 single point (32 atoms, 126 k-points, spin-polarised, light settings): 26 s on 16 vCPUs (AMD EPYC)"}, {"method": "rev-vdW-DF2", "program": "VASP 6.6.1", "values": {"volume": 15.29, "a": 7.443, "c": 5.099}, "minus_measured": {"volume": -0.28, "a": -0.022, "c": -0.063}, "volume_above_measured_percent": -1.8, "magnetic_order": "none"}, {"method": "revPBE+D3", "program": "our DFT code", "values": {"volume": 14.47, "a": 7.319, "c": 4.991}, "minus_measured": {"volume": -1.1, "a": -0.146, "c": -0.171}, "volume_above_measured_percent": -7.1, "magnetic_order": "none", "vCPU_hours": 0.36, "longest_run": "Our DFT code, revPBE+D3 relaxation (16 atoms, 200 k-points, 6 steps): 22 s on 4 vCPUs (Intel Xeon)"}, {"method": "rVV10", "program": "VASP 6.6.1", "values": {"volume": 15.54, "a": 7.477, "c": 5.134}, "minus_measured": {"volume": -0.03, "a": 0.012, "c": -0.028}, "volume_above_measured_percent": -0.2, "magnetic_order": "none"}, {"method": "vdW-DF-cx", "program": "VASP 6.6.1", "values": {"volume": 15.15, "a": 7.424, "c": 5.079}, "minus_measured": {"volume": -0.42, "a": -0.041, "c": -0.083}, "volume_above_measured_percent": -2.7, "magnetic_order": "none"}, {"method": "vdW-DF2", "program": "VASP 6.6.1", "values": {"volume": 16.15, "a": 7.563, "c": 5.216}, "minus_measured": {"volume": 0.58, "a": 0.098, "c": 0.054}, "volume_above_measured_percent": 3.7, "magnetic_order": "none"}, {"method": "vdW-DF3-opt2", "program": "VASP 6.6.1", "values": {"volume": 15.23, "a": 7.434, "c": 5.092}, "minus_measured": {"volume": -0.34, "a": -0.031, "c": -0.07}, "volume_above_measured_percent": -2.2, "magnetic_order": "none"}], "meta-GGAs": [{"method": "LAK", "program": "VASP 6.6.1", "values": {"volume": 15.64, "a": 7.491, "c": 5.149}, "minus_measured": {"volume": 0.07, "a": 0.026, "c": -0.013}, "volume_above_measured_percent": 0.4, "magnetic_order": "none"}, {"method": "MS2", "program": "VASP 6.6.1", "values": {"volume": 15.27, "a": 7.436, "c": 5.101}, "minus_measured": {"volume": -0.3, "a": -0.029, "c": -0.061}, "volume_above_measured_percent": -2.0, "magnetic_order": "none"}, {"method": "OFR2", "program": "VASP 6.6.1", "values": {"volume": 15.14, "a": 7.416, "c": 5.086}, "minus_measured": {"volume": -0.43, "a": -0.049, "c": -0.076}, "volume_above_measured_percent": -2.8, "magnetic_order": "none"}, {"method": "revTPSS", "program": "VASP 6.6.1", "values": {"volume": 15.12, "a": 7.418, "c": 5.077}, "minus_measured": {"volume": -0.45, "a": -0.047, "c": -0.085}, "volume_above_measured_percent": -2.9, "magnetic_order": "none"}, {"method": "r²SCAN", "program": "our DFT code", "values": {"volume": 15.33, "a": 7.445, "c": 5.112}, "minus_measured": {"volume": -0.24, "a": -0.02, "c": -0.05}, "volume_above_measured_percent": -1.5, "magnetic_order": "none", "vCPU_hours": 1.2, "longest_run": "Our DFT code, r²SCAN single point (32 atoms, 126 k-points, spin-polarised, light settings): 2.1 min on 16 vCPUs (Intel Xeon)"}, {"method": "r²SCAN", "program": "VASP 6.6.1", "values": {"volume": 15.34, "a": 7.447, "c": 5.109}, "minus_measured": {"volume": -0.23, "a": -0.018, "c": -0.053}, "volume_above_measured_percent": -1.5, "magnetic_order": "none"}, {"method": "r²SCAN", "program": "ABINIT 10.8.3", "values": {"volume": 15.41, "a": 7.453, "c": 5.126}, "minus_measured": {"volume": -0.16, "a": -0.012, "c": -0.036}, "volume_above_measured_percent": -1.0, "magnetic_order": "none"}, {"method": "r²SCAN+D3", "program": "our DFT code", "values": {"volume": 15.04, "a": 7.403, "c": 5.069}, "minus_measured": {"volume": -0.53, "a": -0.062, "c": -0.093}, "volume_above_measured_percent": -3.4, "magnetic_order": "none", "vCPU_hours": 0.67, "longest_run": "Our DFT code, r²SCAN+D3 single point (16 atoms, 175 k-points, spin-polarised, light settings): 59 s on 4 vCPUs (Intel Xeon)"}, {"method": "r²SCAN+D4", "program": "our DFT code", "values": {"volume": 15.22, "a": 7.43, "c": 5.095}, "minus_measured": {"volume": -0.35, "a": -0.035, "c": -0.067}, "volume_above_measured_percent": -2.2, "magnetic_order": "none", "vCPU_hours": 0.61, "longest_run": "Our DFT code, r²SCAN+D4 single point (16 atoms, 175 k-points, spin-polarised, light settings): 92 s on 4 vCPUs (Intel Xeon)"}, {"method": "r²SCAN+rVV10", "program": "our DFT code", "values": {"volume": 15.24, "a": 7.433, "c": 5.096}, "minus_measured": {"volume": -0.33, "a": -0.032, "c": -0.066}, "volume_above_measured_percent": -2.1, "magnetic_order": "none", "vCPU_hours": 1.1, "longest_run": "Our DFT code, r²SCAN+rVV10 single point (32 atoms, 126 k-points, spin-polarised, light settings): 2.1 min on 16 vCPUs (Intel Xeon)"}, {"method": "r²SCAN-L", "program": "VASP 6.6.1", "values": {"volume": 15.3, "a": 7.436, "c": 5.111}, "minus_measured": {"volume": -0.27, "a": -0.029, "c": -0.051}, "volume_above_measured_percent": -1.8, "magnetic_order": "none"}, {"method": "SCAN", "program": "VASP 6.6.1", "values": {"volume": 15.3, "a": 7.442, "c": 5.103}, "minus_measured": {"volume": -0.27, "a": -0.023, "c": -0.059}, "volume_above_measured_percent": -1.8, "magnetic_order": "none"}], "hybrid functionals": [{"method": "B3LYP", "program": "our DFT code", "values": {"volume": 15.56, "a": 7.47, "c": 5.151}, "minus_measured": {"volume": -0.01, "a": 0.005, "c": -0.011}, "volume_above_measured_percent": -0.1, "magnetic_order": "none", "vCPU_hours": 7.0, "longest_run": "Our DFT code, B3LYP single point (16 atoms, 80 k-points, spin-polarised): 13 min on 16 vCPUs (Intel Xeon)"}, {"method": "HSE06", "program": "our DFT code", "values": {"volume": 15.15, "a": 7.413, "c": 5.093}, "minus_measured": {"volume": -0.42, "a": -0.052, "c": -0.069}, "volume_above_measured_percent": -2.7, "magnetic_order": "none", "vCPU_hours": 4.6, "longest_run": "Our DFT code, HSE06 relaxation (16 atoms, 80 k-points, 4 steps): 7.0 min on 16 vCPUs (Intel Xeon)"}, {"method": "HSE06", "program": "VASP 6.6.1", "values": {"volume": 15.19, "a": 7.416, "c": 5.104}, "minus_measured": {"volume": -0.38, "a": -0.049, "c": -0.058}, "volume_above_measured_percent": -2.4, "magnetic_order": "ferromagnetic"}, {"method": "HSE06+D3", "program": "our DFT code", "values": {"volume": 14.37, "a": 7.294, "c": 4.989}, "minus_measured": {"volume": -1.2, "a": -0.171, "c": -0.173}, "volume_above_measured_percent": -7.7, "magnetic_order": "none", "vCPU_hours": 4.0, "longest_run": "Our DFT code, HSE06+D3 relaxation (16 atoms, 80 k-points, 6 steps): 4.4 min on 16 vCPUs (AMD EPYC)"}, {"method": "HSEsol", "program": "our DFT code", "values": {"volume": 14.84, "a": 7.366, "c": 5.053}, "minus_measured": {"volume": -0.73, "a": -0.099, "c": -0.109}, "volume_above_measured_percent": -4.7, "magnetic_order": "none", "vCPU_hours": 4.3, "longest_run": "Our DFT code, HSEsol relaxation (16 atoms, 80 k-points, 5 steps): 4.1 min on 16 vCPUs (Intel Xeon)"}, {"method": "PBE0", "program": "our DFT code", "values": {"volume": 15.11, "a": 7.406, "c": 5.09}, "minus_measured": {"volume": -0.46, "a": -0.059, "c": -0.072}, "volume_above_measured_percent": -3.0, "magnetic_order": "none", "vCPU_hours": 5.4, "longest_run": "Our DFT code, PBE0 single point (16 atoms, 80 k-points, spin-polarised): 8.0 min on 16 vCPUs (Intel Xeon)"}, {"method": "r²SCAN0", "program": "our DFT code", "values": {"volume": 15.1, "a": 7.397, "c": 5.101}, "minus_measured": {"volume": -0.47, "a": -0.068, "c": -0.061}, "volume_above_measured_percent": -3.0, "magnetic_order": "ferromagnetic", "vCPU_hours": 11, "longest_run": "Our DFT code, r²SCAN0 single point (16 atoms, 80 k-points, spin-polarised): 13 min on 16 vCPUs (Intel Xeon)"}, {"method": "r²SCANh", "program": "our DFT code", "values": {"volume": 15.21, "a": 7.424, "c": 5.097}, "minus_measured": {"volume": -0.36, "a": -0.041, "c": -0.065}, "volume_above_measured_percent": -2.3, "magnetic_order": "none", "vCPU_hours": 4.7, "longest_run": "Our DFT code, r²SCANh single point (16 atoms, 80 k-points, spin-polarised): 7.5 min on 16 vCPUs (AMD EPYC)"}]}}